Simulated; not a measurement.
{"formula": "Mg3Bi2", "space_group": "P-3m1", "property": "sound and Debye temperature", "units": {"longitudinal speed of sound": "km/s", "transverse speed of sound": "km/s", "Debye temperature": "K"}, "notes": ["The starting structure is a calculated one from the Materials Project, with 5 atoms in the primitive cell.", "A method without structure_from relaxed the crystal itself. Its time sums all of its runs on this crystal, with any search of magnetic orders. A method with structure_from starts from that ground state, whose runs its time leaves out, and so does one with relaxed_again_from, which then relaxes the crystal by its own method. Runs on elements and free atoms, which many crystals share, are mostly left out too. Machines differ, so like runs' times can differ severalfold. K-points are counted before symmetry."], "notes_on_several_methods": [{"methods": "all", "note": "Those differ slightly, which adds to the error of any difference between the runs, and can by itself fail a check."}], "measured": [{"quantity": "longitudinal speed of sound", "value": 3.12, "source": "quoted by Xin et al., arXiv:2003.13313, 2020"}, {"quantity": "transverse speed of sound", "value": 1.52, "source": "quoted by Xin et al., arXiv:2003.13313, 2020"}, {"quantity": "Debye temperature", "value": 175, "conditions": "from the low-temperature heat capacity, on a single crystal", "source": "Xin et al., arXiv:2003.13313, 2020"}], "calculated": {"hybrid functionals": [{"method": "HSE06+D3, from the polycrystal's moduli", "program": "dft", "structure_from": "HSE06+D3", "calculation": "small strains in HSE06", "notes": ["The DFT code strained the relaxed crystal in HSE06+D3. Its stresses are corrected for a coarse k-mesh by runs of r²SCAN+rVV10."], "values": {"Debye temperature": 207}, "minus_measured": {"Debye temperature": 32}, "vCPU_hours": 1.8, "longest_run": "r²SCAN+rVV10 relaxation in a fixed cell for the elastic constants (5 atoms, 2,250 k-points, 3 steps): 90 s on 16 vCPUs (Intel Xeon)"}, {"method": "HSE06, from the polycrystal's moduli", "program": "dft", "structure_from": "HSE06", "calculation": "small strains in HSE06", "notes": ["The DFT code strained the relaxed crystal in HSE06. Its stresses are corrected for a coarse k-mesh by runs of r²SCAN."], "values": {"Debye temperature": 178}, "minus_measured": {"Debye temperature": 3}, "vCPU_hours": 2.0, "longest_run": "r²SCAN relaxation in a fixed cell for the elastic constants (5 atoms, 2,025 k-points, 4 steps): 1.9 min on 16 vCPUs (Intel Xeon)"}, {"method": "HSEsol, from the polycrystal's moduli", "program": "dft", "structure_from": "HSEsol", "calculation": "small strains in a hybrid", "notes": ["The DFT code strained the relaxed crystal in HSEsol. Its stresses are corrected for a coarse k-mesh by runs of r²SCAN."], "values": {"Debye temperature": 186}, "minus_measured": {"Debye temperature": 11}, "vCPU_hours": 4.2, "longest_run": "r²SCAN relaxation in a fixed cell for the elastic constants (5 atoms, 2,250 k-points, 4 steps): 3.0 min on 16 vCPUs (Intel Xeon)"}, {"method": "PBE0, from the polycrystal's moduli", "program": "dft", "structure_from": "PBE0", "calculation": "small strains in a hybrid", "notes": ["The DFT code strained the relaxed crystal in PBE0. Its stresses are corrected for a coarse k-mesh by runs of r²SCAN."], "values": {"Debye temperature": 180}, "minus_measured": {"Debye temperature": 5}, "vCPU_hours": 2.2, "longest_run": "r²SCAN relaxation in a fixed cell for the elastic constants (5 atoms, 2,025 k-points, 4 steps): 1.9 min on 16 vCPUs (Intel Xeon)"}, {"method": "r²SCAN0, from the polycrystal's moduli", "program": "dft", "structure_from": "r²SCAN0", "calculation": "small strains in a hybrid", "notes": ["The DFT code strained the relaxed crystal in r²SCAN0. Its stresses are corrected for a coarse k-mesh by runs of r²SCAN."], "values": {"Debye temperature": 188}, "minus_measured": {"Debye temperature": 13}, "vCPU_hours": 2.5, "longest_run": "r²SCAN relaxation in a fixed cell for the elastic constants (5 atoms, 2,025 k-points, 5 steps): 2.4 min on 16 vCPUs (Intel Xeon)"}, {"method": "r²SCANh, from the polycrystal's moduli", "program": "dft", "structure_from": "r²SCANh", "calculation": "small strains in a hybrid", "notes": ["The DFT code strained the relaxed crystal in r²SCANh. Its stresses are corrected for a coarse k-mesh by runs of r²SCAN."], "values": {"Debye temperature": 186}, "minus_measured": {"Debye temperature": 11}, "vCPU_hours": 2.0, "longest_run": "r²SCAN relaxation in a fixed cell for the elastic constants (5 atoms, 2,025 k-points, 4 steps): 92 s on 16 vCPUs (Intel Xeon)"}]}, "without_a_value": [{"methods": ["small strains in a hybrid, on B3LYP"], "why": "It ran, and gave no value of this that we count. Its report says: The crystal is mechanically unstable, and has no moduli: a strain in the proportions ε₁ = 0.3, ε₂ = −0.3, ε₄ = 1 lowers its energy. That strain's stiffness is so near zero that a small error could reverse this."}]}